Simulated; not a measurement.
{"formula": "FeGe2", "space_group": "I4/mcm", "property": "magnetic order and moments", "units": {"spin moment of Fe": "μB"}, "notes": ["A real order can be non-collinear, or repeat over a longer distance than any of the few arrangements that are calculated.", "An ordered moment that is measured by neutrons includes the orbital part, and in an antiferromagnet is lowered by zero-point fluctuations of the spins, while a calculated one is the spin within a sphere.", "An atom's calculated moment is the spin within a sphere whose radius is about 0.4 of its shortest bond. That isn't what is measured: in an ionic crystal it leaves out part of the ion's spin, a tenth in one test. So no difference from a measured moment is worked out.", "A calculated order is given here only by its sort, so an antiferromagnetic one may have another pattern than the measured one.", "A ground state's magnetic order is among collinear orders.", "A ground state's spin moment of Fe is of the spin within an atomic sphere.", "A hybrid's magnetic order is among a few collinear orders from r²SCAN's search.", "The starting structure is a calculated one from the Materials Project, with 6 atoms in the primitive cell.", "Each ground state has the lowest of a few collinear magnetic orders, which needn't be the real crystal's.", "A method without structure_from relaxed the crystal itself. Its time sums all of its runs on this crystal, with any search of magnetic orders. A method with structure_from starts from that ground state, whose runs its time leaves out, and so does one with relaxed_again_from, which then relaxes the crystal by its own method. Runs on elements and free atoms, which many crystals share, are mostly left out too. Machines differ, so like runs' times can differ severalfold. K-points are counted before symmetry."], "measured": [{"quantity": "magnetic order", "value": "antiferromagnetic", "conditions": "k = (1, 0, 0)", "source": "quoted by Su et al., arXiv:2108.06882, 2021"}, {"quantity": "ordered moment of Fe", "value": 1.2, "source": "quoted by Su et al., arXiv:2108.06882, 2021"}], "calculated": {"the local density approximation": [{"method": "LDA", "program": "our DFT code", "values": {"magnetic order": "antiferromagnetic", "spin moment of Fe": 1.08}, "vCPU_hours": 1.2, "longest_run": "Our DFT code, LDA single point (24 atoms, 384 k-points, spin-polarised): 41 s on 16 vCPUs (Intel Xeon)"}], "GGAs": [{"method": "AM05", "program": "VASP 6.6.1", "values": {"magnetic order": "antiferromagnetic", "spin moment of Fe": 1.33}}, {"method": "BLYP", "program": "our DFT code", "values": {"magnetic order": "antiferromagnetic", "spin moment of Fe": 1.68}, "vCPU_hours": 1.7, "longest_run": "Our DFT code, BLYP single point with band energies (24 atoms, 384 k-points, bands at 40 k-points, spin-polarised): 53 s on 16 vCPUs (Intel Xeon)"}, {"method": "PBE", "program": "VASP 6.6.1", "values": {"magnetic order": "antiferromagnetic", "spin moment of Fe": 1.43}}, {"method": "PBE", "program": "our DFT code", "values": {"magnetic order": "antiferromagnetic", "spin moment of Fe": 1.49}, "vCPU_hours": 1.5, "longest_run": "Our DFT code, PBE single point with band energies (24 atoms, 384 k-points, bands at 136 k-points, spin-polarised): 74 s on 16 vCPUs (Intel Xeon)"}, {"method": "PBEsol", "program": "our DFT code", "values": {"magnetic order": "antiferromagnetic", "spin moment of Fe": 1.28}, "vCPU_hours": 0.94, "longest_run": "Our DFT code, PBEsol single point (12 atoms, 594 k-points, spin-polarised): 38 s on 16 vCPUs (Intel Xeon)"}, {"method": "PBEsol", "program": "VASP 6.6.1", "values": {"magnetic order": "antiferromagnetic", "spin moment of Fe": 1.36}}, {"method": "revPBE", "program": "our DFT code", "values": {"magnetic order": "antiferromagnetic", "spin moment of Fe": 1.62}, "vCPU_hours": 1.5, "longest_run": "Our DFT code, revPBE relaxation (6 atoms, 8×8×8 k-mesh, spin-polarised, 5 steps): 78 s on 4 vCPUs (AMD EPYC)"}, {"method": "RPBE", "program": "our DFT code", "values": {"magnetic order": "antiferromagnetic", "spin moment of Fe": 1.66}, "vCPU_hours": 1.6, "longest_run": "Our DFT code, RPBE relaxation (6 atoms, 8×8×8 k-mesh, spin-polarised, 5 steps): 79 s on 4 vCPUs (AMD EPYC)"}], "GGAs with dispersion forces": [{"method": "BEEF-vdW", "program": "VASP 6.6.1", "values": {"magnetic order": "antiferromagnetic", "spin moment of Fe": 1.71}}, {"method": "optB86b-vdW", "program": "VASP 6.6.1", "values": {"magnetic order": "antiferromagnetic", "spin moment of Fe": 1.47}}, {"method": "optB88-vdW", "program": "VASP 6.6.1", "values": {"magnetic order": "antiferromagnetic", "spin moment of Fe": 1.41}}, {"method": "PBE+D3", "program": "our DFT code", "values": {"magnetic order": "antiferromagnetic", "spin moment of Fe": 1.34}, "vCPU_hours": 1.2, "longest_run": "Our DFT code, PBE+D3 relaxation (6 atoms, 8×8×8 k-mesh, spin-polarised, 5 steps): 80 s on 4 vCPUs (AMD EPYC)"}, {"method": "rev-vdW-DF2", "program": "VASP 6.6.1", "values": {"magnetic order": "antiferromagnetic", "spin moment of Fe": 1.36}}, {"method": "revPBE+D3", "program": "our DFT code", "values": {"magnetic order": "antiferromagnetic", "spin moment of Fe": 1.33}, "vCPU_hours": 1.1, "longest_run": "Our DFT code, revPBE+D3 relaxation (6 atoms, 8×8×8 k-mesh, spin-polarised, 5 steps): 85 s on 4 vCPUs (AMD EPYC)"}, {"method": "rVV10", "program": "VASP 6.6.1", "values": {"magnetic order": "antiferromagnetic", "spin moment of Fe": 1.42}}, {"method": "vdW-DF-cx", "program": "VASP 6.6.1", "values": {"magnetic order": "antiferromagnetic", "spin moment of Fe": 1.42}}, {"method": "vdW-DF2", "program": "VASP 6.6.1", "values": {"magnetic order": "antiferromagnetic", "spin moment of Fe": 1.79}}, {"method": "vdW-DF3-opt2", "program": "VASP 6.6.1", "values": {"magnetic order": "antiferromagnetic", "spin moment of Fe": 1.35}}], "meta-GGAs": [{"method": "LAK", "program": "VASP 6.6.1", "values": {"magnetic order": "antiferromagnetic", "spin moment of Fe": 2.51}}, {"method": "MS2", "program": "VASP 6.6.1", "notes": ["In our tests on magnetic metals, MS2's runs in VASP on one structure settled in states up to 0.17 eV per atom apart."], "values": {"magnetic order": "antiferromagnetic", "spin moment of Fe": 1.38}}, {"method": "revTPSS", "program": "VASP 6.6.1", "values": {"magnetic order": "antiferromagnetic", "spin moment of Fe": 1.42}}, {"method": "r²SCAN", "program": "our DFT code", "notes": ["In our tests r²SCAN made most magnetic metals' net moments too large, a few by over half. A weak moment can be several times too large, and even a large one may not be real."], "values": {"magnetic order": "antiferromagnetic", "spin moment of Fe": 2.08}, "vCPU_hours": 0.65, "longest_run": "Our DFT code, r²SCAN single point with band energies (12 atoms, 490 k-points, bands at 138 k-points, spin-polarised): 34 s on 4 vCPUs (AMD EPYC 9R45)"}, {"method": "r²SCAN", "program": "VASP 6.6.1", "notes": ["In our tests r²SCAN made most magnetic metals' net moments too large, a few by over half. A weak moment can be several times too large, and even a large one may not be real."], "values": {"magnetic order": "antiferromagnetic", "spin moment of Fe": 2.08}}, {"method": "r²SCAN", "program": "ABINIT 10.8.3", "notes": ["In our tests r²SCAN made most magnetic metals' net moments too large, a few by over half. A weak moment can be several times too large, and even a large one may not be real."], "values": {"magnetic order": "antiferromagnetic", "spin moment of Fe": 2.1}}, {"method": "r²SCAN+D3", "program": "our DFT code", "notes": ["In our tests, without D3, r²SCAN made most magnetic metals' net moments too large, a few by over half. A weak moment can be several times too large, and even a large one may not be real."], "values": {"magnetic order": "antiferromagnetic", "spin moment of Fe": 2.0}, "vCPU_hours": 1.2, "longest_run": "Our DFT code, r²SCAN+D3 single point with band energies (12 atoms, 500 k-points, bands at 427 k-points, spin-polarised): 38 s on 16 vCPUs (Intel Xeon)"}, {"method": "r²SCAN+D4", "program": "our DFT code", "notes": ["In our tests, without D4, r²SCAN made most magnetic metals' net moments too large, a few by over half. A weak moment can be several times too large, and even a large one may not be real."], "values": {"magnetic order": "antiferromagnetic", "spin moment of Fe": 2.04}, "vCPU_hours": 1.0, "longest_run": "Our DFT code, r²SCAN+D4 single point with band energies (12 atoms, 576 k-points, bands at 138 k-points, spin-polarised): 26 s on 16 vCPUs (Intel Xeon)"}, {"method": "r²SCAN+rVV10", "program": "our DFT code", "notes": ["In our tests, without rVV10, r²SCAN made most magnetic metals' net moments too large, a few by over half. A weak moment can be several times too large, and even a large one may not be real."], "values": {"magnetic order": "antiferromagnetic", "spin moment of Fe": 2.02}, "vCPU_hours": 1.3, "longest_run": "Our DFT code, r²SCAN+rVV10 single point with band energies (12 atoms, 500 k-points, bands at 427 k-points, spin-polarised): 41 s on 16 vCPUs (Intel Xeon)"}], "hybrid functionals": [{"method": "B3LYP", "program": "our DFT code", "qualified_as": {"magnetic order": "undecided"}, "notes": ["In a magnetic alloy or element, B3LYP has several states of the d orbitals, and one of lower symmetry may lie below this one. In our tests in HSE06 one did in four of eight such metals, by 0.04 to 0.21 eV per atom. Opposed spins can themselves lower the symmetry and reach such a state, so the difference between the two orders may be off by as much."], "values": {"magnetic order": "antiferromagnetic", "spin moment of Fe": 2.6}, "vCPU_hours": 15, "longest_run": "Our DFT code, B3LYP relaxation (12 atoms, 108 k-points, spin-polarised, 5 steps): 15 min on 16 vCPUs (Intel Xeon)"}, {"method": "HSE06", "program": "our DFT code", "notes": ["In a magnetic alloy or element, HSE06 has several states of the d orbitals, and one of lower symmetry may lie below this one. In our tests in HSE06 one did in four of eight such metals, by 0.04 to 0.21 eV per atom. Opposed spins can themselves lower the symmetry and reach such a state, so the difference between the two orders may be off by as much."], "values": {"magnetic order": "antiferromagnetic", "spin moment of Fe": 2.67}, "vCPU_hours": 10, "longest_run": "Our DFT code, HSE06 relaxation (6 atoms, 6×6×6 k-mesh, spin-polarised, 7 steps): 13 min on 16 vCPUs (AMD EPYC)"}, {"method": "HSE06+D3", "program": "our DFT code", "notes": ["In a magnetic alloy or element, HSE06+D3 has several states of the d orbitals, and one of lower symmetry may lie below this one. In our tests in HSE06 one did in four of eight such metals, by 0.04 to 0.21 eV per atom. Opposed spins can themselves lower the symmetry and reach such a state, so the difference between the two orders may be off by as much."], "values": {"magnetic order": "antiferromagnetic", "spin moment of Fe": 2.52}, "vCPU_hours": 7.3, "longest_run": "Our DFT code, HSE06+D3 relaxation (12 atoms, 108 k-points, spin-polarised, 4 steps): 9.8 min on 16 vCPUs (Intel Xeon)"}, {"method": "HSEsol", "program": "our DFT code", "notes": ["In a magnetic alloy or element, HSEsol has several states of the d orbitals, and one of lower symmetry may lie below this one. In our tests in HSE06 one did in four of eight such metals, by 0.04 to 0.21 eV per atom. Opposed spins can themselves lower the symmetry and reach such a state, so the difference between the two orders may be off by as much."], "values": {"magnetic order": "antiferromagnetic", "spin moment of Fe": 2.53}, "vCPU_hours": 6.1, "longest_run": "Our DFT code, HSEsol relaxation (12 atoms, 108 k-points, spin-polarised, 4 steps): 5.8 min on 16 vCPUs (AMD EPYC)"}, {"method": "PBE0", "program": "our DFT code", "notes": ["In a magnetic alloy or element, PBE0 has several states of the d orbitals, and one of lower symmetry may lie below this one. In our tests in HSE06 one did in four of eight such metals, by 0.04 to 0.21 eV per atom. Opposed spins can themselves lower the symmetry and reach such a state, so the difference between the two orders may be off by as much."], "values": {"magnetic order": "antiferromagnetic", "spin moment of Fe": 2.65}, "vCPU_hours": 18, "longest_run": "Our DFT code, PBE0 relaxation (12 atoms, 108 k-points, spin-polarised, 5 steps): 17 min on 16 vCPUs (Intel Xeon)"}, {"method": "r²SCAN0", "program": "our DFT code", "notes": ["In a magnetic alloy or element, r²SCAN0 has several states of the d orbitals, and one of lower symmetry may lie below this one. In our tests in HSE06 one did in four of eight such metals, by 0.04 to 0.21 eV per atom. Opposed spins can themselves lower the symmetry and reach such a state, so the difference between the two orders may be off by as much."], "values": {"magnetic order": "antiferromagnetic", "spin moment of Fe": 2.88}, "vCPU_hours": 17, "longest_run": "Our DFT code, r²SCAN0 relaxation (12 atoms, 108 k-points, spin-polarised, 6 steps): 25 min on 16 vCPUs (AMD EPYC)"}, {"method": "r²SCANh", "program": "our DFT code", "notes": ["In a magnetic alloy or element, r²SCANh has several states of the d orbitals, and one of lower symmetry may lie below this one. In our tests in HSE06 one did in four of eight such metals, by 0.04 to 0.21 eV per atom. Opposed spins can themselves lower the symmetry and reach such a state, so the difference between the two orders may be off by as much."], "values": {"magnetic order": "antiferromagnetic", "spin moment of Fe": 2.5}, "vCPU_hours": 6.5, "longest_run": "Our DFT code, r²SCANh relaxation (12 atoms, 108 k-points, spin-polarised, 4 steps): 5.8 min on 16 vCPUs (AMD EPYC)"}]}, "without_a_value": [{"methods": ["SCAN in VASP"], "why": "Our set-up doesn't run it."}, {"methods": ["PBE+U in our DFT code"], "why": "Our set-up doesn't run it: PBE+U's Hubbard U and elements' energies were fitted to oxides, and don't hold in an alloy."}, {"methods": ["r²SCAN-L in VASP"], "why": "It gave no result. The electrons did not reach self-consistency."}, {"methods": ["OFR2 in VASP"], "why": "It gave no result. The electrons settled in another state when the bands were calculated."}]}